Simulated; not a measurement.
{"formula": "BaCuB2O5", "space_group": "C2", "property": "cell", "units": {"volume": "Å³ per atom", "a": "Å", "b": "Å", "c": "Å", "β": "degrees"}, "notes": ["The measured volume is a single paper's, mostly at room temperature, and other papers' can differ from it by 1 or 2%.", "A calculated cell leaves out zero-point and thermal expansion, unless its method names them.", "The starting structure is a measured one from the Crystallography Open Database, with 9 atoms in the primitive cell.", "The ground states with a U are in r²SCAN+U (U = 3 eV on Cu).", "Each ground state has the lowest of a few collinear magnetic orders, which needn't be the real crystal's.", "The measured cell has been carried to the calculated one's setting, which needn't be its paper's.", "A method without structure_from relaxed the crystal itself. Its time sums all of its runs on this crystal, with any search of magnetic orders. A method with structure_from starts from that ground state, whose runs its time leaves out, and so does one with relaxed_again_from, which then relaxes the crystal by its own method. Runs on elements and free atoms, which many crystals share, are mostly left out too. Machines differ, so like runs' times can differ severalfold. K-points are counted before symmetry."], "measured": [{"quantity": "volume", "value": 13.04, "conditions": "at an unlisted temperature", "source": "Smith and Keszler, Journal of Solid State Chemistry, 1997; COD 1510883"}, {"quantity": "a", "value": 6.485, "conditions": "at an unlisted temperature", "source": "Smith and Keszler, Journal of Solid State Chemistry, 1997; COD 1510883"}, {"quantity": "b", "value": 9.165, "conditions": "at an unlisted temperature", "source": "Smith and Keszler, Journal of Solid State Chemistry, 1997; COD 1510883"}, {"quantity": "c", "value": 3.971, "conditions": "at an unlisted temperature", "source": "Smith and Keszler, Journal of Solid State Chemistry, 1997; COD 1510883"}, {"quantity": "β", "value": 96.14, "conditions": "at an unlisted temperature", "source": "Smith and Keszler, Journal of Solid State Chemistry, 1997; COD 1510883"}], "calculated": {"the local density approximation": [{"method": "LDA", "program": "dft", "values": {"volume": 12.41, "a": 6.361, "b": 9.006, "c": 3.924, "β": 96.6}, "minus_measured": {"volume": -0.63, "a": -0.124, "b": -0.159, "c": -0.047, "β": 0.46}, "volume_above_measured_percent": -4.8, "magnetic_order": "antiferromagnetic", "vCPU_hours": 1.3, "longest_run": "LDA single point (18 atoms, 64 k-points, spin-polarised, light settings): 76 s on 4 vCPUs (Intel Xeon)"}], "GGAs": [{"method": "BLYP", "program": "dft", "values": {"volume": 14.23, "a": 6.553, "b": 9.348, "c": 4.211, "β": 96.7}, "minus_measured": {"volume": 1.19, "a": 0.068, "b": 0.183, "c": 0.24, "β": 0.56}, "volume_above_measured_percent": 9.2, "magnetic_order": "antiferromagnetic, undecided", "vCPU_hours": 1.0, "longest_run": "BLYP single point (9 atoms, 324 k-points, spin-polarised): 75 s on 4 vCPUs (Intel Xeon)"}, {"method": "PBE", "program": "dft", "values": {"volume": 13.69, "a": 6.486, "b": 9.243, "c": 4.14, "β": 96.66}, "minus_measured": {"volume": 0.65, "a": 0.001, "b": 0.078, "c": 0.169, "β": 0.52}, "volume_above_measured_percent": 5.0, "magnetic_order": "antiferromagnetic, undecided", "vCPU_hours": 1.3, "longest_run": "PBE single point with band energies (18 atoms, 160 k-points, bands at 158 k-points, spin-polarised): 76 s on 16 vCPUs (Intel Xeon)"}, {"method": "PBEsol", "program": "dft", "values": {"volume": 12.99, "a": 6.411, "b": 9.111, "c": 4.029, "β": 96.61}, "minus_measured": {"volume": -0.05, "a": -0.074, "b": -0.054, "c": 0.058, "β": 0.47}, "volume_above_measured_percent": -0.4, "magnetic_order": "antiferromagnetic, undecided", "vCPU_hours": 1.3, "longest_run": "PBEsol single point with band energies (18 atoms, 160 k-points, bands at 158 k-points, spin-polarised): 88 s on 16 vCPUs (Intel Xeon)"}, {"method": "revPBE", "program": "dft", "values": {"volume": 14.23, "a": 6.532, "b": 9.331, "c": 4.233, "β": 96.85}, "minus_measured": {"volume": 1.19, "a": 0.047, "b": 0.166, "c": 0.262, "β": 0.71}, "volume_above_measured_percent": 9.2, "magnetic_order": "antiferromagnetic, undecided", "vCPU_hours": 1.1, "longest_run": "revPBE single point (9 atoms, 320 k-points, spin-polarised): 86 s on 4 vCPUs (Intel Xeon)"}, {"method": "RPBE", "program": "dft", "values": {"volume": 14.41, "a": 6.549, "b": 9.359, "c": 4.262, "β": 96.88}, "minus_measured": {"volume": 1.37, "a": 0.064, "b": 0.194, "c": 0.291, "β": 0.74}, "volume_above_measured_percent": 10.5, "magnetic_order": "antiferromagnetic, undecided", "vCPU_hours": 1.8, "longest_run": "RPBE single point (18 atoms, 80 k-points, spin-polarised, light settings): 93 s on 4 vCPUs (Intel Xeon)"}], "GGAs with dispersion forces": [{"method": "PBE+D3", "program": "dft", "values": {"volume": 13.22, "a": 6.469, "b": 9.193, "c": 4.029, "β": 96.64}, "minus_measured": {"volume": 0.18, "a": -0.016, "b": 0.028, "c": 0.058, "β": 0.5}, "volume_above_measured_percent": 1.4, "magnetic_order": "antiferromagnetic, undecided", "vCPU_hours": 1.1, "longest_run": "PBE+D3 single point (9 atoms, 320 k-points, spin-polarised): 79 s on 4 vCPUs (Intel Xeon)"}, {"method": "revPBE+D3", "program": "dft", "values": {"volume": 13.29, "a": 6.491, "b": 9.23, "c": 4.022, "β": 96.79}, "minus_measured": {"volume": 0.25, "a": 0.006, "b": 0.065, "c": 0.051, "β": 0.65}, "volume_above_measured_percent": 2.0, "magnetic_order": "antiferromagnetic, undecided", "vCPU_hours": 1.1, "longest_run": "revPBE+D3 single point (9 atoms, 324 k-points, spin-polarised): 73 s on 4 vCPUs (Intel Xeon)"}], "meta-GGAs": [{"method": "r²SCAN", "program": "dft", "values": {"volume": 13.16, "a": 6.47, "b": 9.159, "c": 4.02, "β": 96.25}, "minus_measured": {"volume": 0.12, "a": -0.015, "b": -0.006, "c": 0.049, "β": 0.11}, "volume_above_measured_percent": 0.9, "magnetic_order": "ferromagnetic, undecided", "vCPU_hours": 0.98, "longest_run": "r²SCAN single point (18 atoms, 32 k-points, spin-polarised, light settings): 49 s on 4 vCPUs (Intel Xeon)"}, {"method": "r²SCAN+D3", "program": "dft", "values": {"volume": 12.94, "a": 6.471, "b": 9.136, "c": 3.963, "β": 96.18}, "minus_measured": {"volume": -0.1, "a": -0.014, "b": -0.029, "c": -0.008, "β": 0.04}, "volume_above_measured_percent": -0.7, "magnetic_order": "ferromagnetic, undecided", "vCPU_hours": 1.2, "longest_run": "r²SCAN+D3 single point (18 atoms, 32 k-points, spin-polarised, light settings): 49 s on 4 vCPUs (Intel Xeon)"}, {"method": "r²SCAN+D4", "program": "dft", "values": {"volume": 13.02, "a": 6.473, "b": 9.147, "c": 3.981, "β": 96.15}, "minus_measured": {"volume": -0.02, "a": -0.012, "b": -0.018, "c": 0.01, "β": 0.01}, "volume_above_measured_percent": -0.1, "magnetic_order": "ferromagnetic, undecided", "vCPU_hours": 1.1, "longest_run": "r²SCAN+D4 single point (18 atoms, 32 k-points, spin-polarised, light settings): 55 s on 4 vCPUs (Intel Xeon)"}, {"method": "r²SCAN+rVV10", "program": "dft", "values": {"volume": 12.87, "a": 6.475, "b": 9.129, "c": 3.941, "β": 96.16}, "minus_measured": {"volume": -0.17, "a": -0.01, "b": -0.036, "c": -0.03, "β": 0.02}, "volume_above_measured_percent": -1.3, "magnetic_order": "antiferromagnetic, undecided", "vCPU_hours": 1.3, "longest_run": "r²SCAN+rVV10 relaxation (9 atoms, 80 k-points, spin-polarised, 8 steps): 57 s on 16 vCPUs (AMD EPYC)"}], "functionals with a Hubbard U": [{"method": "r²SCAN+U", "program": "dft", "values": {"volume": 13.15, "a": 6.468, "b": 9.171, "c": 4.016, "β": 96.37}, "minus_measured": {"volume": 0.11, "a": -0.017, "b": 0.006, "c": 0.045, "β": 0.23}, "volume_above_measured_percent": 0.9, "magnetic_order": "ferromagnetic, undecided", "vCPU_hours": 1.4, "longest_run": "r²SCAN+U single point (18 atoms, 32 k-points, spin-polarised, light settings): 51 s on 4 vCPUs (Intel Xeon)"}], "hybrid functionals": [{"method": "B3LYP", "program": "dft", "values": {"volume": 13.75, "a": 6.513, "b": 9.264, "c": 4.128, "β": 96.38}, "minus_measured": {"volume": 0.71, "a": 0.028, "b": 0.099, "c": 0.157, "β": 0.24}, "volume_above_measured_percent": 5.5, "magnetic_order": "ferromagnetic, undecided", "vCPU_hours": 8.7, "longest_run": "B3LYP relaxation (18 atoms, 24 k-points, spin-polarised, 8 steps): 12 min on 16 vCPUs (AMD EPYC)"}, {"method": "HSE06", "program": "dft", "values": {"volume": 13.32, "a": 6.462, "b": 9.18, "c": 4.066, "β": 96.28}, "minus_measured": {"volume": 0.28, "a": -0.023, "b": 0.015, "c": 0.095, "β": 0.14}, "volume_above_measured_percent": 2.2, "magnetic_order": "ferromagnetic, undecided", "vCPU_hours": 9.7, "longest_run": "HSE06 relaxation (18 atoms, 24 k-points, spin-polarised, 7 steps): 16 min on 16 vCPUs (AMD EPYC)"}, {"method": "HSE06+D3", "program": "dft", "values": {"volume": 12.78, "a": 6.452, "b": 9.124, "c": 3.932, "β": 96.26}, "minus_measured": {"volume": -0.26, "a": -0.033, "b": -0.041, "c": -0.039, "β": 0.12}, "volume_above_measured_percent": -2.0, "magnetic_order": "antiferromagnetic, undecided", "vCPU_hours": 9.9, "longest_run": "HSE06+D3 relaxation (18 atoms, 24 k-points, spin-polarised, 7 steps): 13 min on 16 vCPUs (Intel Xeon)"}, {"method": "HSEsol", "program": "dft", "values": {"volume": 12.83, "a": 6.416, "b": 9.083, "c": 3.986, "β": 96.21}, "minus_measured": {"volume": -0.21, "a": -0.069, "b": -0.082, "c": 0.015, "β": 0.07}, "volume_above_measured_percent": -1.6, "magnetic_order": "ferromagnetic, undecided", "vCPU_hours": 8.3, "longest_run": "HSEsol relaxation (18 atoms, 24 k-points, spin-polarised, 6 steps): 11 min on 16 vCPUs (AMD EPYC)"}, {"method": "PBE0", "program": "dft", "values": {"volume": 13.3, "a": 6.461, "b": 9.177, "c": 4.062, "β": 96.28}, "minus_measured": {"volume": 0.26, "a": -0.024, "b": 0.012, "c": 0.091, "β": 0.14}, "volume_above_measured_percent": 2.0, "magnetic_order": "ferromagnetic, undecided", "vCPU_hours": 14, "longest_run": "PBE0 relaxation (18 atoms, 24 k-points, spin-polarised, 7 steps): 30 min on 16 vCPUs (Intel Xeon)"}, {"method": "r²SCAN0", "program": "dft", "values": {"volume": 12.99, "a": 6.461, "b": 9.133, "c": 3.985, "β": 96.09}, "minus_measured": {"volume": -0.05, "a": -0.024, "b": -0.032, "c": 0.014, "β": -0.05}, "volume_above_measured_percent": -0.4, "magnetic_order": "ferromagnetic, undecided", "vCPU_hours": 8.3, "longest_run": "r²SCAN0 relaxation (18 atoms, 24 k-points, spin-polarised, 7 steps): 13 min on 16 vCPUs (AMD EPYC)"}, {"method": "r²SCANh", "program": "dft", "values": {"volume": 13.09, "a": 6.465, "b": 9.142, "c": 4.008, "β": 96.12}, "minus_measured": {"volume": 0.05, "a": -0.02, "b": -0.023, "c": 0.037, "β": -0.02}, "volume_above_measured_percent": 0.4, "magnetic_order": "ferromagnetic, undecided", "vCPU_hours": 9.5, "longest_run": "r²SCANh relaxation (18 atoms, 24 k-points, spin-polarised, 5 steps): 19 min on 16 vCPUs (Intel Xeon)"}]}}